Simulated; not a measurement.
{"formula": "Na2Se", "space_group": "Fm-3m", "property": "formation and cohesive energy", "units": {"formation energy": "eV per atom", "cohesive energy": "eV per atom"}, "notes": ["A measured enthalpy of formation is usually for about 298 K, and from the elements in their standard states. It includes zero-point motion and the heat that the compound and its elements take up from 0 K, which a calculated formation energy leaves out.", "The measured volume is a single paper's, mostly at room temperature, and other papers' can differ from it by 1 or 2%.", "The starting structure is a measured one from the Crystallography Open Database, with 3 atoms in the primitive cell.", "A method without structure_from relaxed the crystal itself. Its time sums all of its runs on this crystal, with any search of magnetic orders. A method with structure_from starts from that ground state, whose runs its time leaves out, and so does one with relaxed_again_from, which then relaxes the crystal by its own method. Runs on elements and free atoms, which many crystals share, are mostly left out too. Machines differ, so like runs' times can differ severalfold. K-points are counted before symmetry."], "measured": [{"quantity": "enthalpy of formation", "value": -1.18, "conditions": "at 298 K, taken here to be of the form with space group Fm-3m", "source": "quoted by Stevanović et al., Physical Review B, 2012"}, {"quantity": "cohesive energy", "value": 2.74, "conditions": "as an enthalpy, which we made from the first enthalpy of formation above and the elements' measured enthalpies of atomisation at 298 K", "source": "for the elements, Cox et al., CODATA Key Values for Thermodynamics, 1989; Grønvold et al., The Actinide Chalcogenides, 1984, as quoted by Chandrasekharaiah and Margrave, J. Phys. Chem. Ref. Data 23, 499, 1994", "remark": "Vibrations, and the free atoms' spin–orbit coupling, usually put such a value below the cohesive energy that is calculated without them, most of all with light or with heavy elements."}], "calculated": {"the local density approximation": [{"method": "LDA", "program": "our DFT code", "notes": ["Its PAW files were made for PBE, and in tests two programs' LDA formation energies typically differed by 0.01 eV per atom, and by 0.02 in oxides."], "values": {"formation energy": -1.076}, "minus_measured": {"formation energy": 0.104}, "volume_above_measured_percent": -7.1, "vCPU_hours": 0.011, "longest_run": "Our DFT code, LDA relaxation (3 atoms, 5×5×5 k-mesh, 4 steps): 3 s on 4 vCPUs (Intel Xeon)"}], "GGAs": [{"method": "AM05", "program": "VASP 6.6.1", "values": {"formation energy": -1.024}, "minus_measured": {"formation energy": 0.156}, "volume_above_measured_percent": 0.9}, {"method": "BLYP", "program": "our DFT code", "values": {"formation energy": -1.202}, "minus_measured": {"formation energy": -0.022}, "volume_above_measured_percent": 4.7, "vCPU_hours": 0.014, "longest_run": "Our DFT code, BLYP relaxation (3 atoms, 5×5×5 k-mesh, 5 steps): 5 s on 4 vCPUs (Intel Xeon)"}, {"method": "PBE", "program": "VASP 6.6.1", "values": {"formation energy": -1.072}, "minus_measured": {"formation energy": 0.108}, "volume_above_measured_percent": 1.9}, {"method": "PBE", "program": "our DFT code", "values": {"formation energy": -1.073}, "minus_measured": {"formation energy": 0.107}, "volume_above_measured_percent": 1.7, "vCPU_hours": 0.012, "longest_run": "Our DFT code, PBE relaxation (3 atoms, 5×5×5 k-mesh, 4 steps): 3 s on 4 vCPUs (Intel Xeon)"}, {"method": "PBEsol", "program": "our DFT code", "values": {"formation energy": -1.044}, "minus_measured": {"formation energy": 0.136}, "volume_above_measured_percent": -1.6, "vCPU_hours": 0.01, "longest_run": "Our DFT code, PBEsol single point (3 atoms, 5×5×5 k-mesh, spin-polarised): 2 s on 4 vCPUs (Intel Xeon)"}, {"method": "PBEsol", "program": "VASP 6.6.1", "values": {"formation energy": -1.042}, "minus_measured": {"formation energy": 0.138}, "volume_above_measured_percent": -1.3}, {"method": "revPBE", "program": "our DFT code", "values": {"formation energy": -1.05}, "minus_measured": {"formation energy": 0.13}, "volume_above_measured_percent": 6.4, "vCPU_hours": 0.016, "longest_run": "Our DFT code, revPBE relaxation (3 atoms, 5×5×5 k-mesh, 5 steps): 6 s on 4 vCPUs (Intel Xeon)"}, {"method": "RPBE", "program": "our DFT code", "values": {"formation energy": -1.044}, "minus_measured": {"formation energy": 0.136}, "volume_above_measured_percent": 7.0, "vCPU_hours": 0.014, "longest_run": "Our DFT code, RPBE relaxation (3 atoms, 5×5×5 k-mesh, 5 steps): 5 s on 4 vCPUs (Intel Xeon)"}], "GGAs with dispersion forces": [{"method": "BEEF-vdW", "program": "VASP 6.6.1", "values": {"formation energy": -1.109}, "minus_measured": {"formation energy": 0.071}, "volume_above_measured_percent": 2.8}, {"method": "optB86b-vdW", "program": "VASP 6.6.1", "values": {"formation energy": -1.097}, "minus_measured": {"formation energy": 0.083}, "volume_above_measured_percent": -0.4}, {"method": "optB88-vdW", "program": "VASP 6.6.1", "values": {"formation energy": -1.157}, "minus_measured": {"formation energy": 0.023}, "volume_above_measured_percent": -0.5}, {"method": "PBE+D3", "program": "our DFT code", "values": {"formation energy": -1.096}, "minus_measured": {"formation energy": 0.084}, "volume_above_measured_percent": -4.4, "vCPU_hours": 0.013, "longest_run": "Our DFT code, PBE+D3 relaxation (3 atoms, 5×5×5 k-mesh, 4 steps): 3 s on 4 vCPUs (Intel Xeon)"}, {"method": "rev-vdW-DF2", "program": "VASP 6.6.1", "values": {"formation energy": -1.09}, "minus_measured": {"formation energy": 0.09}, "volume_above_measured_percent": -0.3}, {"method": "revPBE+D3", "program": "our DFT code", "values": {"formation energy": -1.108}, "minus_measured": {"formation energy": 0.072}, "volume_above_measured_percent": -5.6, "vCPU_hours": 0.014, "longest_run": "Our DFT code, revPBE+D3 relaxation (3 atoms, 5×5×5 k-mesh, 4 steps): 4 s on 4 vCPUs (Intel Xeon)"}, {"method": "rVV10", "program": "VASP 6.6.1", "values": {"formation energy": -1.106}, "minus_measured": {"formation energy": 0.074}, "volume_above_measured_percent": 0.3}, {"method": "vdW-DF-cx", "program": "VASP 6.6.1", "values": {"formation energy": -1.065}, "minus_measured": {"formation energy": 0.115}, "volume_above_measured_percent": 1.4}, {"method": "vdW-DF2", "program": "VASP 6.6.1", "values": {"formation energy": -1.218}, "minus_measured": {"formation energy": -0.038}, "volume_above_measured_percent": 3.5}, {"method": "vdW-DF3-opt2", "program": "VASP 6.6.1", "values": {"formation energy": -1.084}, "minus_measured": {"formation energy": 0.096}, "volume_above_measured_percent": -1.3}], "meta-GGAs": [{"method": "LAK", "program": "VASP 6.6.1", "values": {"formation energy": -1.257}, "minus_measured": {"formation energy": -0.077}, "volume_above_measured_percent": -2.5}, {"method": "MS2", "program": "VASP 6.6.1", "values": {"formation energy": -1.145}, "minus_measured": {"formation energy": 0.035}, "volume_above_measured_percent": -2.4}, {"method": "OFR2", "program": "VASP 6.6.1", "notes": ["In our tests this functional took one or more elements, which it isn't run on, to energies that seem too low by over 0.1 eV per atom. A compound could do the same."], "values": {"formation energy": -1.122}, "minus_measured": {"formation energy": 0.058}, "volume_above_measured_percent": -4.2}, {"method": "revTPSS", "program": "VASP 6.6.1", "notes": ["In our tests this functional took one or more elements, which it isn't run on, to energies that seem too low by over 0.1 eV per atom. A compound could do the same."], "values": {"formation energy": -1.132}, "minus_measured": {"formation energy": 0.048}, "volume_above_measured_percent": 1.4}, {"method": "r²SCAN", "program": "our DFT code", "values": {"formation energy": -1.266, "cohesive energy": 2.83}, "minus_measured": {"formation energy": -0.086, "cohesive energy": 0.09}, "volume_above_measured_percent": -1.2, "vCPU_hours": 0.018, "longest_run": "Our DFT code, r²SCAN single point (3 atoms, 5×5×5 k-mesh, spin-polarised): 4 s on 4 vCPUs (Intel Xeon)"}, {"method": "r²SCAN", "program": "VASP 6.6.1", "values": {"formation energy": -1.275, "cohesive energy": 2.84}, "minus_measured": {"formation energy": -0.095, "cohesive energy": 0.1}, "volume_above_measured_percent": -1.8}, {"method": "r²SCAN", "program": "ABINIT 10.8.3", "values": {"formation energy": -1.259}, "minus_measured": {"formation energy": -0.079}, "volume_above_measured_percent": -0.4}, {"method": "r²SCAN+D3", "program": "our DFT code", "values": {"formation energy": -1.287}, "minus_measured": {"formation energy": -0.107}, "volume_above_measured_percent": -3.9, "vCPU_hours": 0.02, "longest_run": "Our DFT code, r²SCAN+D3 relaxation (3 atoms, 5×5×5 k-mesh, 4 steps): 5 s on 4 vCPUs (Intel Xeon)"}, {"method": "r²SCAN+D4", "program": "our DFT code", "values": {"formation energy": -1.255}, "minus_measured": {"formation energy": -0.075}, "volume_above_measured_percent": -1.9, "vCPU_hours": 0.019, "longest_run": "Our DFT code, r²SCAN+D4 relaxation (3 atoms, 5×5×5 k-mesh, 4 steps): 5 s on 4 vCPUs (Intel Xeon)"}, {"method": "r²SCAN+rVV10", "program": "our DFT code", "values": {"formation energy": -1.253, "cohesive energy": 2.91}, "minus_measured": {"formation energy": -0.073, "cohesive energy": 0.17}, "volume_above_measured_percent": -2.5, "vCPU_hours": 0.036, "longest_run": "Our DFT code, r²SCAN+rVV10 relaxation (3 atoms, 5×5×5 k-mesh, 4 steps): 12 s on 4 vCPUs (Intel Xeon)"}, {"method": "r²SCAN-L", "program": "VASP 6.6.1", "notes": ["In our tests this functional took one or more elements, which it isn't run on, to energies that seem too low by over 0.1 eV per atom. A compound could do the same."], "values": {"formation energy": -1.218}, "minus_measured": {"formation energy": -0.038}, "volume_above_measured_percent": -3.1}, {"method": "SCAN", "program": "VASP 6.6.1", "values": {"formation energy": -1.252}, "minus_measured": {"formation energy": -0.072}, "volume_above_measured_percent": -3.1}], "hybrid functionals": [{"method": "B3LYP", "program": "our DFT code", "values": {"formation energy": -1.306}, "minus_measured": {"formation energy": -0.126}, "volume_above_measured_percent": 1.7, "vCPU_hours": 0.097, "longest_run": "Our DFT code, B3LYP relaxation (3 atoms, 4×4×4 k-mesh, 4 steps): 10 s on 16 vCPUs (AMD EPYC)"}, {"method": "HSE06", "program": "our DFT code", "values": {"formation energy": -1.179}, "minus_measured": {"formation energy": 0.001}, "volume_above_measured_percent": -0.6, "vCPU_hours": 0.088, "longest_run": "Our DFT code, HSE06 single point with band energies (3 atoms, 5×5×5 k-mesh, bands at 1 k-point): 8 s on 16 vCPUs (Intel Xeon)"}, {"method": "HSE06", "program": "VASP 6.6.1", "values": {"formation energy": -1.177}, "minus_measured": {"formation energy": 0.003}, "volume_above_measured_percent": -0.2}, {"method": "HSE06+D3", "program": "our DFT code", "values": {"formation energy": -1.241}, "minus_measured": {"formation energy": -0.061}, "volume_above_measured_percent": -8.3, "vCPU_hours": 0.13, "longest_run": "Our DFT code, r²SCAN+rVV10 relaxation (3 atoms, 5×5×5 k-mesh, 4 steps): 12 s on 4 vCPUs (Intel Xeon)"}, {"method": "HSEsol", "program": "our DFT code", "values": {"formation energy": -1.176}, "minus_measured": {"formation energy": 0.004}, "volume_above_measured_percent": -2.6, "vCPU_hours": 0.1, "longest_run": "Our DFT code, HSEsol relaxation (3 atoms, 4×4×4 k-mesh, 4 steps): 15 s on 16 vCPUs (AMD EPYC)"}, {"method": "PBE0", "program": "our DFT code", "values": {"formation energy": -1.193}, "minus_measured": {"formation energy": -0.013}, "volume_above_measured_percent": -0.6, "vCPU_hours": 0.082, "longest_run": "Our DFT code, PBE0 relaxation (3 atoms, 4×4×4 k-mesh, 3 steps): 9 s on 16 vCPUs (AMD EPYC)"}, {"method": "r²SCAN0", "program": "our DFT code", "values": {"formation energy": -1.319}, "minus_measured": {"formation energy": -0.139}, "volume_above_measured_percent": -1.7, "vCPU_hours": 0.11, "longest_run": "Our DFT code, r²SCAN0 relaxation (3 atoms, 4×4×4 k-mesh, 3 steps): 11 s on 16 vCPUs (AMD EPYC)"}, {"method": "r²SCANh", "program": "our DFT code", "values": {"formation energy": -1.289}, "minus_measured": {"formation energy": -0.109}, "volume_above_measured_percent": -1.2, "vCPU_hours": 0.11, "longest_run": "Our DFT code, r²SCANh single point with band energies (3 atoms, 5×5×5 k-mesh, bands at 1 k-point): 12 s on 16 vCPUs (AMD EPYC)"}]}}